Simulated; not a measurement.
{"formula": "AgAlTe2", "space_group": "I-42d", "property": "cell", "units": {"volume": "Å³ per atom", "a": "Å", "c": "Å"}, "notes": ["The measured volume is a single paper's, mostly at room temperature, and other papers' can differ from it by 1 or 2%.", "A calculated cell leaves out zero-point and thermal expansion, unless its method names them.", "The starting structure is a measured one from the Crystallography Open Database, with 8 atoms in the primitive cell.", "A method without structure_from relaxed the crystal itself. Its time sums all of its runs on this crystal, with any search of magnetic orders. A method with structure_from starts from that ground state, whose runs its time leaves out, and so does one with relaxed_again_from, which then relaxes the crystal by its own method. Runs on elements and free atoms, which many crystals share, are mostly left out too. Machines differ, so like runs' times can differ severalfold. K-points are counted before symmetry."], "measured": [{"quantity": "volume", "value": 29.31, "conditions": "at an unlisted temperature", "source": "Hahn et al., Zeitschrift für anorganische und allgemeine Chemie, 1953; COD 1509169"}, {"quantity": "a", "value": 6.296, "conditions": "at an unlisted temperature", "source": "Hahn et al., Zeitschrift für anorganische und allgemeine Chemie, 1953; COD 1509169"}, {"quantity": "c", "value": 11.83, "conditions": "at an unlisted temperature", "source": "Hahn et al., Zeitschrift für anorganische und allgemeine Chemie, 1953; COD 1509169"}], "calculated": {"the local density approximation": [{"method": "LDA", "program": "our DFT code", "values": {"volume": 28.96, "a": 6.21, "c": 12.014}, "minus_measured": {"volume": -0.35, "a": -0.086, "c": 0.184}, "volume_above_measured_percent": -1.2, "vCPU_hours": 0.043, "longest_run": "Our DFT code, LDA single point with band energies (8 atoms, 36 k-points, bands at 49 k-points): 10 s on 4 vCPUs (AMD EPYC)"}], "GGAs": [{"method": "AM05", "program": "VASP 6.6.1", "values": {"volume": 30.19, "a": 6.305, "c": 12.149}, "minus_measured": {"volume": 0.88, "a": 0.009, "c": 0.319}, "volume_above_measured_percent": 3.0}, {"method": "BLYP", "program": "our DFT code", "values": {"volume": 33.43, "a": 6.555, "c": 12.446}, "minus_measured": {"volume": 4.12, "a": 0.259, "c": 0.616}, "volume_above_measured_percent": 14.1, "vCPU_hours": 0.066, "longest_run": "Our DFT code, BLYP single point with band energies (8 atoms, 5×5×5 k-mesh, bands at 61 k-points): 13 s on 4 vCPUs (AMD EPYC)"}, {"method": "PBE", "program": "VASP 6.6.1", "values": {"volume": 31.42, "a": 6.41, "c": 12.234}, "minus_measured": {"volume": 2.11, "a": 0.114, "c": 0.404}, "volume_above_measured_percent": 7.2}, {"method": "PBE", "program": "our DFT code", "values": {"volume": 31.41, "a": 6.41, "c": 12.233}, "minus_measured": {"volume": 2.1, "a": 0.114, "c": 0.403}, "volume_above_measured_percent": 7.2, "vCPU_hours": 0.038, "longest_run": "Our DFT code, PBE single point with band energies (8 atoms, 36 k-points, bands at 39 k-points): 8 s on 4 vCPUs (AMD EPYC)"}, {"method": "PBEsol", "program": "our DFT code", "values": {"volume": 29.87, "a": 6.284, "c": 12.102}, "minus_measured": {"volume": 0.56, "a": -0.012, "c": 0.272}, "volume_above_measured_percent": 1.9, "vCPU_hours": 0.043, "longest_run": "Our DFT code, PBEsol single point with band energies (8 atoms, 36 k-points, bands at 49 k-points): 12 s on 4 vCPUs (AMD EPYC)"}, {"method": "PBEsol", "program": "VASP 6.6.1", "values": {"volume": 29.93, "a": 6.29, "c": 12.104}, "minus_measured": {"volume": 0.62, "a": -0.006, "c": 0.274}, "volume_above_measured_percent": 2.1}, {"method": "revPBE", "program": "our DFT code", "values": {"volume": 32.33, "a": 6.487, "c": 12.295}, "minus_measured": {"volume": 3.02, "a": 0.191, "c": 0.465}, "volume_above_measured_percent": 10.3, "vCPU_hours": 0.047, "longest_run": "Our DFT code, revPBE single point with band energies (8 atoms, 32 k-points, bands at 39 k-points): 12 s on 4 vCPUs (Intel Xeon)"}, {"method": "RPBE", "program": "our DFT code", "values": {"volume": 32.69, "a": 6.513, "c": 12.33}, "minus_measured": {"volume": 3.38, "a": 0.217, "c": 0.5}, "volume_above_measured_percent": 11.5, "vCPU_hours": 0.049, "longest_run": "Our DFT code, RPBE relaxation (8 atoms, 36 k-points, 6 steps): 13 s on 4 vCPUs (Intel Xeon)"}], "GGAs with dispersion forces": [{"method": "BEEF-vdW", "program": "VASP 6.6.1", "values": {"volume": 32.19, "a": 6.491, "c": 12.226}, "minus_measured": {"volume": 2.88, "a": 0.195, "c": 0.396}, "volume_above_measured_percent": 9.8}, {"method": "optB86b-vdW", "program": "VASP 6.6.1", "values": {"volume": 30.66, "a": 6.359, "c": 12.13}, "minus_measured": {"volume": 1.35, "a": 0.063, "c": 0.3}, "volume_above_measured_percent": 4.6}, {"method": "optB88-vdW", "program": "VASP 6.6.1", "values": {"volume": 31.19, "a": 6.405, "c": 12.163}, "minus_measured": {"volume": 1.88, "a": 0.109, "c": 0.333}, "volume_above_measured_percent": 6.4}, {"method": "PBE+D3", "program": "our DFT code", "values": {"volume": 30.02, "a": 6.324, "c": 12.01}, "minus_measured": {"volume": 0.71, "a": 0.028, "c": 0.18}, "volume_above_measured_percent": 2.4, "vCPU_hours": 0.039, "longest_run": "Our DFT code, PBE+D3 single point with band energies (8 atoms, 36 k-points, bands at 49 k-points): 9 s on 4 vCPUs (AMD EPYC)"}, {"method": "rev-vdW-DF2", "program": "VASP 6.6.1", "values": {"volume": 30.77, "a": 6.365, "c": 12.153}, "minus_measured": {"volume": 1.46, "a": 0.069, "c": 0.323}, "volume_above_measured_percent": 5.0}, {"method": "revPBE+D3", "program": "our DFT code", "values": {"volume": 29.53, "a": 6.31, "c": 11.866}, "minus_measured": {"volume": 0.22, "a": 0.014, "c": 0.036}, "volume_above_measured_percent": 0.8, "vCPU_hours": 0.042, "longest_run": "Our DFT code, revPBE+D3 single point with band energies (8 atoms, 36 k-points, bands at 49 k-points): 10 s on 4 vCPUs (AMD EPYC)"}, {"method": "rVV10", "program": "VASP 6.6.1", "values": {"volume": 31.8, "a": 6.445, "c": 12.248}, "minus_measured": {"volume": 2.49, "a": 0.149, "c": 0.418}, "volume_above_measured_percent": 8.5}, {"method": "vdW-DF-cx", "program": "VASP 6.6.1", "values": {"volume": 30.23, "a": 6.324, "c": 12.095}, "minus_measured": {"volume": 0.92, "a": 0.028, "c": 0.265}, "volume_above_measured_percent": 3.2}, {"method": "vdW-DF2", "program": "VASP 6.6.1", "values": {"volume": 34.14, "a": 6.627, "c": 12.439}, "minus_measured": {"volume": 4.83, "a": 0.331, "c": 0.609}, "volume_above_measured_percent": 16.5}, {"method": "vdW-DF3-opt2", "program": "VASP 6.6.1", "values": {"volume": 30.57, "a": 6.353, "c": 12.119}, "minus_measured": {"volume": 1.26, "a": 0.057, "c": 0.289}, "volume_above_measured_percent": 4.3}], "meta-GGAs": [{"method": "LAK", "program": "VASP 6.6.1", "values": {"volume": 32.55, "a": 6.528, "c": 12.22}, "minus_measured": {"volume": 3.24, "a": 0.232, "c": 0.39}, "volume_above_measured_percent": 11.0}, {"method": "MS2", "program": "VASP 6.6.1", "values": {"volume": 29.92, "a": 6.295, "c": 12.08}, "minus_measured": {"volume": 0.61, "a": -0.001, "c": 0.25}, "volume_above_measured_percent": 2.1}, {"method": "OFR2", "program": "VASP 6.6.1", "values": {"volume": 29.93, "a": 6.307, "c": 12.038}, "minus_measured": {"volume": 0.62, "a": 0.011, "c": 0.208}, "volume_above_measured_percent": 2.1}, {"method": "revTPSS", "program": "VASP 6.6.1", "values": {"volume": 30.45, "a": 6.353, "c": 12.071}, "minus_measured": {"volume": 1.14, "a": 0.057, "c": 0.241}, "volume_above_measured_percent": 3.9}, {"method": "r²SCAN", "program": "our DFT code", "values": {"volume": 30.72, "a": 6.378, "c": 12.084}, "minus_measured": {"volume": 1.41, "a": 0.082, "c": 0.254}, "volume_above_measured_percent": 4.8, "vCPU_hours": 0.074, "longest_run": "Our DFT code, r²SCAN single point (8 atoms, 147 k-points): 21 s on 4 vCPUs (Intel Xeon Platinum 8259CL)"}, {"method": "r²SCAN", "program": "VASP 6.6.1", "values": {"volume": 30.7, "a": 6.377, "c": 12.079}, "minus_measured": {"volume": 1.39, "a": 0.081, "c": 0.249}, "volume_above_measured_percent": 4.8}, {"method": "r²SCAN", "program": "ABINIT 10.8.3", "values": {"volume": 30.82, "a": 6.388, "c": 12.082}, "minus_measured": {"volume": 1.51, "a": 0.092, "c": 0.252}, "volume_above_measured_percent": 5.1}, {"method": "r²SCAN+D3", "program": "our DFT code", "values": {"volume": 30.17, "a": 6.34, "c": 12.01}, "minus_measured": {"volume": 0.86, "a": 0.044, "c": 0.18}, "volume_above_measured_percent": 2.9, "vCPU_hours": 0.05, "longest_run": "Our DFT code, r²SCAN+D3 single point with band energies (8 atoms, 36 k-points, bands at 49 k-points): 12 s on 4 vCPUs (AMD EPYC)"}, {"method": "r²SCAN+D4", "program": "our DFT code", "values": {"volume": 30.33, "a": 6.348, "c": 12.042}, "minus_measured": {"volume": 1.02, "a": 0.052, "c": 0.212}, "volume_above_measured_percent": 3.5, "vCPU_hours": 0.051, "longest_run": "Our DFT code, r²SCAN+D4 relaxation (8 atoms, 36 k-points, 5 steps): 12 s on 4 vCPUs (Intel Xeon)"}, {"method": "r²SCAN+rVV10", "program": "our DFT code", "values": {"volume": 30.23, "a": 6.344, "c": 12.019}, "minus_measured": {"volume": 0.92, "a": 0.048, "c": 0.189}, "volume_above_measured_percent": 3.2, "vCPU_hours": 0.058, "longest_run": "Our DFT code, r²SCAN+rVV10 relaxation (8 atoms, 36 k-points, 5 steps): 13 s on 4 vCPUs (Intel Xeon)"}, {"method": "r²SCAN-L", "program": "VASP 6.6.1", "values": {"volume": 30.88, "a": 6.409, "c": 12.031}, "minus_measured": {"volume": 1.57, "a": 0.113, "c": 0.201}, "volume_above_measured_percent": 5.4}, {"method": "SCAN", "program": "VASP 6.6.1", "values": {"volume": 30.25, "a": 6.332, "c": 12.073}, "minus_measured": {"volume": 0.94, "a": 0.036, "c": 0.243}, "volume_above_measured_percent": 3.2}], "hybrid functionals": [{"method": "B3LYP", "program": "our DFT code", "values": {"volume": 32.42, "a": 6.5, "c": 12.277}, "minus_measured": {"volume": 3.11, "a": 0.204, "c": 0.447}, "volume_above_measured_percent": 10.6, "vCPU_hours": 0.3, "longest_run": "Our DFT code, B3LYP relaxation (8 atoms, 3×3×3 k-mesh, 5 steps): 35 s on 16 vCPUs (Intel Xeon)"}, {"method": "HSE06", "program": "our DFT code", "values": {"volume": 30.8, "a": 6.384, "c": 12.092}, "minus_measured": {"volume": 1.49, "a": 0.088, "c": 0.262}, "volume_above_measured_percent": 5.1, "vCPU_hours": 0.49, "longest_run": "Our DFT code, HSE06 single point with band energies (8 atoms, 16 k-points, bands at 1 k-point): 37 s on 16 vCPUs (Intel Xeon)"}, {"method": "HSE06", "program": "VASP 6.6.1", "values": {"volume": 30.76, "a": 6.376, "c": 12.106}, "minus_measured": {"volume": 1.45, "a": 0.08, "c": 0.276}, "volume_above_measured_percent": 5.0}, {"method": "HSE06+D3", "program": "our DFT code", "values": {"volume": 29.21, "a": 6.281, "c": 11.845}, "minus_measured": {"volume": -0.1, "a": -0.015, "c": 0.015}, "volume_above_measured_percent": -0.3, "vCPU_hours": 0.36, "longest_run": "Our DFT code, HSE06 single point with band energies (8 atoms, 75 k-points, bands at 4 k-points): 42 s on 16 vCPUs (Intel Xeon)"}, {"method": "HSEsol", "program": "our DFT code", "values": {"volume": 29.81, "a": 6.305, "c": 11.998}, "minus_measured": {"volume": 0.5, "a": 0.009, "c": 0.168}, "volume_above_measured_percent": 1.7, "vCPU_hours": 1.1, "longest_run": "Our DFT code, HSEsol relaxation (8 atoms, 3×3×3 k-mesh, 4 steps): 2.0 min on 16 vCPUs (AMD EPYC)"}, {"method": "PBE0", "program": "our DFT code", "values": {"volume": 30.77, "a": 6.382, "c": 12.087}, "minus_measured": {"volume": 1.46, "a": 0.086, "c": 0.257}, "volume_above_measured_percent": 5.0, "vCPU_hours": 0.39, "longest_run": "Our DFT code, PBE0 single point with band energies (8 atoms, 75 k-points, bands at 1 k-point): 37 s on 16 vCPUs (Intel Xeon)"}, {"method": "r²SCAN0", "program": "our DFT code", "values": {"volume": 30.5, "a": 6.383, "c": 11.979}, "minus_measured": {"volume": 1.19, "a": 0.087, "c": 0.149}, "volume_above_measured_percent": 4.1, "vCPU_hours": 0.54, "longest_run": "Our DFT code, r²SCAN0 single point with band energies (8 atoms, 75 k-points, bands at 4 k-points): 70 s on 16 vCPUs (Intel Xeon)"}, {"method": "r²SCANh", "program": "our DFT code", "values": {"volume": 30.63, "a": 6.381, "c": 12.038}, "minus_measured": {"volume": 1.32, "a": 0.085, "c": 0.208}, "volume_above_measured_percent": 4.5, "vCPU_hours": 0.38, "longest_run": "Our DFT code, r²SCANh single point with band energies (8 atoms, 75 k-points, bands at 3 k-points): 46 s on 16 vCPUs (Intel Xeon)"}]}}